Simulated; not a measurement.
{"formula": "TiRu", "space_group": "Pm-3m", "property": "formation and cohesive energy", "units": {"formation energy": "eV per atom", "cohesive energy": "eV per atom"}, "notes": ["A measured enthalpy of formation is usually for about 298 K, and from the elements in their standard states. It includes zero-point motion and the heat that the compound and its elements take up from 0 K, which a calculated formation energy leaves out.", "The measured volume is a single paper's, mostly at room temperature, and other papers' can differ from it by 1 or 2%.", "The starting structure is a measured one from the Crystallography Open Database, with 2 atoms in the primitive cell.", "A method without structure_from relaxed the crystal itself. Its time sums all of its runs on this crystal, with any search of magnetic orders. A method with structure_from starts from that ground state, whose runs its time leaves out, and so does one with relaxed_again_from, which then relaxes the crystal by its own method. Runs on elements and free atoms, which many crystals share, are mostly left out too. Machines differ, so like runs' times can differ severalfold. K-points are counted before symmetry."], "measured": [{"quantity": "enthalpy of formation", "value": -0.798, "conditions": "by calorimetry, taken here to be of the form with space group Pm-3m", "source": "quoted by Mahata, arXiv:2601.01326, 2026"}, {"quantity": "cohesive energy", "value": 6.58, "conditions": "as an enthalpy, which we made from the first enthalpy of formation above and the elements' measured enthalpies of atomisation at 298 K", "source": "for the elements, Cox et al., CODATA Key Values for Thermodynamics, 1989; Li, A Compendium of Geochemistry, 2000, Table I-2, mostly from the NBS tables of 1982", "remark": "Vibrations, and the free atoms' spin–orbit coupling, usually put such a value below the cohesive energy that is calculated without them, most of all with light or with heavy elements."}], "calculated": {"learned potentials": [{"method": "MACE-MPA-0 (a learned potential that was trained on PBE), at its own relaxed structure and not DFT's", "program": "UPET 0.3.1; MACE 0.3.16; ASE 3.30", "values": {"formation energy": -0.767}, "minus_measured": {"formation energy": 0.031}, "vCPU_hours": 0.15, "longest_run": "The learned potentials MACE-MPA-0, PET-MAD, PET-OMat and PET-OMATPES, relaxation in each (2 atoms): 41 s on 4 vCPUs (AMD EPYC)", "time_is_shared_with": ["PET-MAD", "PET-OMATPES", "PET-OMat"]}, {"method": "PET-MAD (a learned potential that was trained on r²SCAN), at its own relaxed structure and not DFT's", "program": "UPET 0.3.1; MACE 0.3.16; ASE 3.30", "values": {"formation energy": -0.85}, "minus_measured": {"formation energy": -0.052}, "vCPU_hours": 0.15, "longest_run": "The learned potentials MACE-MPA-0, PET-MAD, PET-OMat and PET-OMATPES, relaxation in each (2 atoms): 41 s on 4 vCPUs (AMD EPYC)", "time_is_shared_with": ["PET-OMATPES", "PET-OMat", "MACE-MPA-0"]}, {"method": "PET-OMat (a learned potential that was trained on PBE), at its own relaxed structure and not DFT's", "program": "UPET 0.3.1; MACE 0.3.16; ASE 3.30", "values": {"formation energy": -0.745}, "minus_measured": {"formation energy": 0.053}, "vCPU_hours": 0.15, "longest_run": "The learned potentials MACE-MPA-0, PET-MAD, PET-OMat and PET-OMATPES, relaxation in each (2 atoms): 41 s on 4 vCPUs (AMD EPYC)", "time_is_shared_with": ["PET-MAD", "PET-OMATPES", "MACE-MPA-0"]}, {"method": "PET-OMATPES (a learned potential that was trained on r²SCAN), at its own relaxed structure and not DFT's", "program": "UPET 0.3.1; MACE 0.3.16; ASE 3.30", "values": {"formation energy": -0.849}, "minus_measured": {"formation energy": -0.051}, "vCPU_hours": 0.15, "longest_run": "The learned potentials MACE-MPA-0, PET-MAD, PET-OMat and PET-OMATPES, relaxation in each (2 atoms): 41 s on 4 vCPUs (AMD EPYC)", "time_is_shared_with": ["PET-MAD", "PET-OMat", "MACE-MPA-0"]}], "the local density approximation": [{"method": "LDA", "program": "our DFT code", "notes": ["Its PAW files were made for PBE, and in tests two programs' LDA formation energies typically differed by 0.01 eV per atom, and by 0.02 in oxides."], "values": {"formation energy": -0.756}, "minus_measured": {"formation energy": 0.042}, "volume_above_measured_percent": -4.7, "vCPU_hours": 0.024, "longest_run": "Our DFT code, LDA relaxation (2 atoms, 8,788 k-points, 4 steps): 5 s on 4 vCPUs (AMD EPYC)"}], "GGAs": [{"method": "AM05", "program": "VASP 6.6.1", "values": {"formation energy": -0.735}, "minus_measured": {"formation energy": 0.063}, "volume_above_measured_percent": -2.7}, {"method": "BLYP", "program": "our DFT code", "values": {"formation energy": -0.776}, "minus_measured": {"formation energy": 0.022}, "volume_above_measured_percent": 4.8, "vCPU_hours": 0.024, "longest_run": "Our DFT code, BLYP relaxation (2 atoms, 3,456 k-points, 5 steps): 4 s on 4 vCPUs (Intel Xeon)"}, {"method": "PBE", "program": "VASP 6.6.1", "values": {"formation energy": -0.752}, "minus_measured": {"formation energy": 0.046}, "volume_above_measured_percent": 1.1}, {"method": "PBE", "program": "our DFT code", "values": {"formation energy": -0.751}, "minus_measured": {"formation energy": 0.047}, "volume_above_measured_percent": 1.1, "vCPU_hours": 0.026, "longest_run": "Our DFT code, PBE relaxation (2 atoms, 6,750 k-points, 4 steps): 5 s on 4 vCPUs (Intel Xeon)"}, {"method": "PBEsol", "program": "our DFT code", "values": {"formation energy": -0.748}, "minus_measured": {"formation energy": 0.05}, "volume_above_measured_percent": -2.4, "vCPU_hours": 0.03, "longest_run": "Our DFT code, PBEsol relaxation (2 atoms, 8,788 k-points, 5 steps): 8 s on 4 vCPUs (Intel Xeon)"}, {"method": "PBEsol", "program": "VASP 6.6.1", "values": {"formation energy": -0.75}, "minus_measured": {"formation energy": 0.048}, "volume_above_measured_percent": -2.3}, {"method": "revPBE", "program": "our DFT code", "values": {"formation energy": -0.744}, "minus_measured": {"formation energy": 0.054}, "volume_above_measured_percent": 2.5, "vCPU_hours": 0.026, "longest_run": "Our DFT code, revPBE relaxation (2 atoms, 3,456 k-points, 5 steps): 5 s on 4 vCPUs (Intel Xeon)"}, {"method": "RPBE", "program": "our DFT code", "values": {"formation energy": -0.741}, "minus_measured": {"formation energy": 0.057}, "volume_above_measured_percent": 3.1, "vCPU_hours": 0.027, "longest_run": "Our DFT code, RPBE relaxation (2 atoms, 6,750 k-points, 4 steps): 6 s on 4 vCPUs (Intel Xeon)"}], "GGAs with dispersion forces": [{"method": "BEEF-vdW", "program": "VASP 6.6.1", "values": {"formation energy": -0.758}, "minus_measured": {"formation energy": 0.04}, "volume_above_measured_percent": 1.6}, {"method": "optB86b-vdW", "program": "VASP 6.6.1", "values": {"formation energy": -0.76}, "minus_measured": {"formation energy": 0.038}, "volume_above_measured_percent": -0.9}, {"method": "optB88-vdW", "program": "VASP 6.6.1", "values": {"formation energy": -0.778}, "minus_measured": {"formation energy": 0.02}, "volume_above_measured_percent": 0.5}, {"method": "PBE+D3", "program": "our DFT code", "values": {"formation energy": -0.774}, "minus_measured": {"formation energy": 0.024}, "volume_above_measured_percent": -2.3, "vCPU_hours": 0.029, "longest_run": "Our DFT code, PBE+D3 relaxation (2 atoms, 8,788 k-points, 5 steps): 6 s on 4 vCPUs (Intel Xeon)"}, {"method": "rev-vdW-DF2", "program": "VASP 6.6.1", "values": {"formation energy": -0.758}, "minus_measured": {"formation energy": 0.04}, "volume_above_measured_percent": -0.7}, {"method": "revPBE+D3", "program": "our DFT code", "values": {"formation energy": -0.791}, "minus_measured": {"formation energy": 0.007}, "volume_above_measured_percent": -4.0, "vCPU_hours": 0.028, "longest_run": "Our DFT code, revPBE+D3 relaxation (2 atoms, 8,788 k-points, 5 steps): 5 s on 4 vCPUs (AMD EPYC)"}, {"method": "rVV10", "program": "VASP 6.6.1", "values": {"formation energy": -0.752}, "minus_measured": {"formation energy": 0.046}, "volume_above_measured_percent": 2.9}, {"method": "vdW-DF-cx", "program": "VASP 6.6.1", "values": {"formation energy": -0.757}, "minus_measured": {"formation energy": 0.041}, "volume_above_measured_percent": -1.9}, {"method": "vdW-DF2", "program": "VASP 6.6.1", "values": {"formation energy": -0.764}, "minus_measured": {"formation energy": 0.034}, "volume_above_measured_percent": 7.2}, {"method": "vdW-DF3-opt2", "program": "VASP 6.6.1", "values": {"formation energy": -0.759}, "minus_measured": {"formation energy": 0.039}, "volume_above_measured_percent": -1.0}, {"method": "BEEF-vdW, with its ensemble's spread", "program": "VASP 6.6.1", "relaxed_again_from": "r²SCAN", "uncertainty_of_the_calculation": {"formation energy": 0.04}, "values": {"formation energy": -0.758}, "minus_measured": {"formation energy": 0.04}}], "meta-GGAs": [{"method": "LAK", "program": "VASP 6.6.1", "values": {"formation energy": -0.883}, "minus_measured": {"formation energy": -0.085}, "volume_above_measured_percent": 3.4, "notes_on_the_results": {"notes": ["Its formation energy is from ω-Ti (space group P6/mmm, ferrimagnetic in LAK, unlike the real metal; LAK puts this form 16 meV per atom lower than hcp Ti) and hcp Ru (space group P6_3/mmc)."]}}, {"method": "MS2", "program": "VASP 6.6.1", "values": {"formation energy": -0.834}, "minus_measured": {"formation energy": -0.036}, "volume_above_measured_percent": -0.8}, {"method": "OFR2", "program": "VASP 6.6.1", "notes": ["In our tests this functional took one or more elements, which it isn't run on, to energies that seem too low by over 0.1 eV per atom. A compound could do the same."], "values": {"formation energy": -0.787}, "minus_measured": {"formation energy": 0.011}, "volume_above_measured_percent": -1.5}, {"method": "revTPSS", "program": "VASP 6.6.1", "notes": ["In our tests this functional took one or more elements, which it isn't run on, to energies that seem too low by over 0.1 eV per atom. A compound could do the same."], "values": {"formation energy": -0.764}, "minus_measured": {"formation energy": 0.034}, "volume_above_measured_percent": -1.5}, {"method": "r²SCAN", "program": "our DFT code", "values": {"formation energy": -0.839, "cohesive energy": 6.33}, "minus_measured": {"formation energy": -0.041, "cohesive energy": -0.25}, "volume_above_measured_percent": -0.4, "vCPU_hours": 0.042, "longest_run": "Our DFT code, r²SCAN relaxation (2 atoms, 6,750 k-points, 4 steps): 8 s on 4 vCPUs (AMD EPYC)", "notes_on_the_results": {"notes": ["Its formation energy is from ω-Ti (space group P6/mmm, lower in r²SCAN than its usual form) and hcp Ru (space group P6_3/mmc)."]}}, {"method": "r²SCAN", "program": "VASP 6.6.1", "values": {"formation energy": -0.841, "cohesive energy": 6.32}, "minus_measured": {"formation energy": -0.043, "cohesive energy": -0.26}, "volume_above_measured_percent": -0.4, "notes_on_the_results": {"notes": ["Its formation energy is from ω-Ti (space group P6/mmm, lower in r²SCAN than its usual form) and hcp Ru (space group P6_3/mmc)."]}}, {"method": "r²SCAN", "program": "ABINIT 10.8.3", "values": {"formation energy": -0.833}, "minus_measured": {"formation energy": -0.035}, "volume_above_measured_percent": 0.2, "notes_on_the_results": {"notes": ["Its formation energy is from ω-Ti (space group P6/mmm, lower in r²SCAN than its usual form) and hcp Ru (space group P6_3/mmc)."]}}, {"method": "r²SCAN+D3", "program": "our DFT code", "values": {"formation energy": -0.851}, "minus_measured": {"formation energy": -0.053}, "volume_above_measured_percent": -1.9, "vCPU_hours": 0.032, "longest_run": "Our DFT code, r²SCAN+D3 relaxation (2 atoms, 8,788 k-points, 4 steps): 9 s on 4 vCPUs (Intel Xeon)"}, {"method": "r²SCAN+D4", "program": "our DFT code", "values": {"formation energy": -0.836}, "minus_measured": {"formation energy": -0.038}, "volume_above_measured_percent": -0.9, "vCPU_hours": 0.028, "longest_run": "Our DFT code, r²SCAN+D4 relaxation (2 atoms, 6,750 k-points, 5 steps): 5 s on 4 vCPUs (AMD EPYC)"}, {"method": "r²SCAN+rVV10", "program": "our DFT code", "values": {"formation energy": -0.836, "cohesive energy": 6.64}, "minus_measured": {"formation energy": -0.038, "cohesive energy": 0.06}, "volume_above_measured_percent": -1.1, "vCPU_hours": 0.027, "longest_run": "Our DFT code, r²SCAN+rVV10 relaxation (2 atoms, 6,750 k-points, 4 steps): 6 s on 4 vCPUs (Intel Xeon)", "notes_on_the_results": {"notes": ["Its formation energy is from ω-Ti (space group P6/mmm, lower in r²SCAN+rVV10 than its usual form) and hcp Ru (space group P6_3/mmc)."]}}, {"method": "r²SCAN-L", "program": "VASP 6.6.1", "notes": ["In our tests this functional took one or more elements, which it isn't run on, to energies that seem too low by over 0.1 eV per atom. A compound could do the same."], "values": {"formation energy": -0.781}, "minus_measured": {"formation energy": 0.017}, "volume_above_measured_percent": 0.6}, {"method": "SCAN", "program": "VASP 6.6.1", "values": {"formation energy": -0.927}, "minus_measured": {"formation energy": -0.129}, "volume_above_measured_percent": -1.3, "notes_on_the_results": {"notes": ["Its formation energy is from ω-Ti (space group P6/mmm, ferrimagnetic in SCAN, unlike the real metal; SCAN puts this form 27 meV per atom lower than hcp Ti) and hcp Ru (space group P6_3/mmc)."]}}], "hybrid functionals": [{"method": "HSE06", "program": "our DFT code", "values": {"formation energy": -0.993}, "minus_measured": {"formation energy": -0.195}, "volume_above_measured_percent": -1.5, "vCPU_hours": 0.91, "longest_run": "Our DFT code, HSE06 relaxation (2 atoms, 1,458 k-points, 4 steps): 88 s on 16 vCPUs (Intel Xeon)", "notes_on_the_results": {"notes": ["Its formation energy is from ω-Ti (space group P6/mmm, ferrimagnetic in the lowest state that our search found in HSE06, unlike the real metal; HSE06 puts this form 38 meV per atom lower than hcp Ti) and hcp Ru (space group P6_3/mmc)."]}}, {"method": "HSE06", "program": "VASP 6.6.1", "values": {"formation energy": -0.993}, "minus_measured": {"formation energy": -0.195}, "volume_above_measured_percent": -1.3, "notes_on_the_results": {"notes": ["Its formation energy is from ω-Ti (space group P6/mmm, antiferromagnetic in the lowest state that our search found in HSE06, unlike the real metal; HSE06 puts this form 54 meV per atom lower than hcp Ti) and hcp Ru (space group P6_3/mmc)."]}}, {"method": "HSE06+D3", "program": "our DFT code", "values": {"formation energy": -1.036}, "minus_measured": {"formation energy": -0.238}, "volume_above_measured_percent": -5.6, "vCPU_hours": 0.86, "longest_run": "Our DFT code, HSE06+D3 relaxation (2 atoms, 1,458 k-points, 5 steps): 88 s on 16 vCPUs (AMD EPYC)", "notes_on_the_results": {"notes": ["Its formation energy is from ω-Ti (space group P6/mmm, ferrimagnetic in the lowest state that our search found in HSE06+D3, unlike the real metal; HSE06+D3 puts this form 37 meV per atom lower than hcp Ti) and hcp Ru (space group P6_3/mmc)."]}}, {"method": "HSEsol", "program": "our DFT code", "values": {"formation energy": -1.0}, "minus_measured": {"formation energy": -0.202}, "volume_above_measured_percent": -3.7, "vCPU_hours": 1.0, "longest_run": "Our DFT code, HSEsol relaxation (2 atoms, 1,458 k-points, 5 steps): 2.0 min on 16 vCPUs (AMD EPYC)", "notes_on_the_results": {"notes": ["Its formation energy is from ω-Ti (space group P6/mmm, ferrimagnetic in the lowest state that our search found in HSEsol, unlike the real metal; HSEsol puts this form 27 meV per atom lower than hcp Ti) and hcp Ru (space group P6_3/mmc)."]}}, {"method": "r²SCAN0", "program": "our DFT code", "values": {"formation energy": -1.088}, "minus_measured": {"formation energy": -0.29}, "volume_above_measured_percent": -1.7, "vCPU_hours": 2.0, "longest_run": "Our DFT code, r²SCAN0 single point (2 atoms, 1,458 k-points, spin-polarised): 4.0 min on 16 vCPUs (Intel Xeon)", "notes_on_the_results": {"notes": ["Its formation energy is from ω-Ti (space group P6/mmm, ferrimagnetic in the lowest state that our search found in r²SCAN0, unlike the real metal; r²SCAN0 puts this form 99 meV per atom lower than hcp Ti) and hcp Ru (space group P6_3/mmc)."]}}, {"method": "r²SCANh", "program": "our DFT code", "values": {"formation energy": -0.936}, "minus_measured": {"formation energy": -0.138}, "volume_above_measured_percent": -1.1, "vCPU_hours": 1.1, "longest_run": "Our DFT code, r²SCANh relaxation (2 atoms, 1,458 k-points, 4 steps): 1.9 min on 16 vCPUs (AMD EPYC)", "notes_on_the_results": {"notes": ["Its formation energy is from ω-Ti (space group P6/mmm, ferrimagnetic in the lowest state that our search found in r²SCANh, unlike the real metal; r²SCANh puts this form 41 meV per atom lower than hcp Ti) and hcp Ru (space group P6_3/mmc)."]}}], "the RPA": [{"method": "RPA", "program": "VASP 6.6.1", "structure_from": "r²SCAN", "qualified_as": {"formation energy": "from hcp Ti"}, "uncertainty_of_the_calculation": {"formation energy": 0.03, "cohesive energy": 0.33}, "notes": ["The RPA's orbitals, r²SCAN's and not PBEsol's, were chosen here partly because they matched measured energies and volumes slightly better, in tests that may have included this crystal."], "values": {"formation energy": -0.78, "cohesive energy": 6.37}, "minus_measured": {"formation energy": 0.02, "cohesive energy": -0.21}}]}, "without_a_value": [{"methods": ["AFQMC on cohesion, on r²SCAN in our DFT code"], "why": "Our set-up doesn't run it: As it's set up here, AFQMC walks closed shells at one k-point, so it takes only an insulator without moments, and this crystal isn't one."}, {"methods": ["diffusion Monte Carlo on cohesion, on r²SCAN in our DFT code"], "why": "Our set-up doesn't run it: As it's set up here, diffusion Monte Carlo takes only an insulator without moments, and this crystal isn't one."}]}